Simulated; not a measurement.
{"formula": "Pb2V2O5(SeO3)2", "space_group": "P-1", "property": "cell", "units": {"volume": "Å³ per atom", "a": "Å", "b": "Å", "c": "Å", "α": "degrees", "β": "degrees", "γ": "degrees"}, "notes": ["The measured volume is a single paper's, mostly at room temperature, and other papers' can differ from it by 1 or 2%.", "A calculated cell leaves out zero-point and thermal expansion, unless its method names them.", "The starting structure is a measured one from the Crystallography Open Database, with 34 atoms in the primitive cell.", "The ground states with a U are in PBE+U (U = 2.4 eV on V).", "The measured cell has been carried to the calculated one's setting, which needn't be its paper's.", "A method without structure_from relaxed the crystal itself. Its time sums all of its runs on this crystal, with any search of magnetic orders. A method with structure_from starts from that ground state, whose runs its time leaves out, and so does one with relaxed_again_from, which then relaxes the crystal by its own method. Runs on elements and free atoms, which many crystals share, are mostly left out too. Machines differ, so like runs' times can differ severalfold. K-points are counted before symmetry."], "measured": [{"quantity": "volume", "value": 14.04, "conditions": "at an unlisted temperature", "source": "Li et al., Inorganic Chemistry, 2010; COD 4315913"}, {"quantity": "a", "value": 6.832, "conditions": "at an unlisted temperature", "source": "Li et al., Inorganic Chemistry, 2010; COD 4315913"}, {"quantity": "b", "value": 7.181, "conditions": "at an unlisted temperature", "source": "Li et al., Inorganic Chemistry, 2010; COD 4315913"}, {"quantity": "c", "value": 9.857, "conditions": "at an unlisted temperature", "source": "Li et al., Inorganic Chemistry, 2010; COD 4315913"}, {"quantity": "α", "value": 96.03, "conditions": "at an unlisted temperature", "source": "Li et al., Inorganic Chemistry, 2010; COD 4315913"}, {"quantity": "β", "value": 93.66, "conditions": "at an unlisted temperature", "source": "Li et al., Inorganic Chemistry, 2010; COD 4315913"}, {"quantity": "γ", "value": 95.45, "conditions": "at an unlisted temperature", "source": "Li et al., Inorganic Chemistry, 2010; COD 4315913"}], "calculated": {"the local density approximation": [{"method": "LDA", "program": "our DFT code", "values": {"volume": 13.16, "a": 6.696, "b": 7.04, "c": 9.629, "α": 96.64, "β": 93.04, "γ": 95.92}, "minus_measured": {"volume": -0.88, "a": -0.136, "b": -0.141, "c": -0.228, "α": 0.61, "β": -0.62, "γ": 0.47}, "volume_above_measured_percent": -6.3, "vCPU_hours": 0.49, "longest_run": "Our DFT code, LDA relaxation (34 atoms, 24 k-points, 9 steps): 36 s on 16 vCPUs (AMD EPYC)"}], "GGAs": [{"method": "AM05", "program": "VASP 6.6.1", "values": {"volume": 14.23, "a": 6.877, "b": 7.204, "c": 9.91, "α": 97.16, "β": 93.33, "γ": 95.5}, "minus_measured": {"volume": 0.19, "a": 0.045, "b": 0.023, "c": 0.053, "α": 1.13, "β": -0.33, "γ": 0.05}, "volume_above_measured_percent": 1.3}, {"method": "BLYP", "program": "our DFT code", "values": {"volume": 15.86, "a": 7.115, "b": 7.414, "c": 10.399, "α": 98.22, "β": 92.89, "γ": 95.49}, "minus_measured": {"volume": 1.82, "a": 0.283, "b": 0.233, "c": 0.542, "α": 2.19, "β": -0.77, "γ": 0.04}, "volume_above_measured_percent": 13.0, "vCPU_hours": 0.75, "longest_run": "Our DFT code, BLYP single point with band energies (34 atoms, 18 k-points, bands at 82 k-points): 53 s on 16 vCPUs (Intel Xeon)"}, {"method": "PBE", "program": "VASP 6.6.1", "values": {"volume": 14.89, "a": 6.973, "b": 7.3, "c": 10.093, "α": 97.39, "β": 93.14, "γ": 95.36}, "minus_measured": {"volume": 0.85, "a": 0.141, "b": 0.119, "c": 0.236, "α": 1.36, "β": -0.52, "γ": -0.09}, "volume_above_measured_percent": 6.0}, {"method": "PBE", "program": "our DFT code", "values": {"volume": 14.88, "a": 6.973, "b": 7.299, "c": 10.091, "α": 97.39, "β": 93.16, "γ": 95.39}, "minus_measured": {"volume": 0.84, "a": 0.141, "b": 0.118, "c": 0.234, "α": 1.36, "β": -0.5, "γ": -0.06}, "volume_above_measured_percent": 6.0, "vCPU_hours": 0.66, "longest_run": "Our DFT code, PBE single point with band energies (34 atoms, 24 k-points, bands at 90 k-points): 37 s on 16 vCPUs (AMD EPYC)"}, {"method": "PBEsol", "program": "our DFT code", "values": {"volume": 13.85, "a": 6.813, "b": 7.153, "c": 9.799, "α": 96.85, "β": 93.19, "γ": 95.62}, "minus_measured": {"volume": -0.19, "a": -0.019, "b": -0.028, "c": -0.058, "α": 0.82, "β": -0.47, "γ": 0.17}, "volume_above_measured_percent": -1.4, "vCPU_hours": 0.46, "longest_run": "Our DFT code, PBEsol single point with band energies (34 atoms, 24 k-points, bands at 45 k-points): 17 s on 16 vCPUs (AMD EPYC)"}, {"method": "PBEsol", "program": "VASP 6.6.1", "values": {"volume": 13.87, "a": 6.817, "b": 7.156, "c": 9.804, "α": 96.83, "β": 93.2, "γ": 95.62}, "minus_measured": {"volume": -0.17, "a": -0.015, "b": -0.025, "c": -0.053, "α": 0.8, "β": -0.46, "γ": 0.17}, "volume_above_measured_percent": -1.2}, {"method": "revPBE", "program": "our DFT code", "values": {"volume": 16.03, "a": 7.156, "b": 7.435, "c": 10.442, "α": 98.5, "β": 93.72, "γ": 95.78}, "minus_measured": {"volume": 1.99, "a": 0.324, "b": 0.254, "c": 0.585, "α": 2.47, "β": 0.06, "γ": 0.33}, "volume_above_measured_percent": 14.1, "vCPU_hours": 0.66, "longest_run": "Our DFT code, revPBE relaxation (34 atoms, 80 k-points, 2 steps): 31 s on 16 vCPUs (AMD EPYC)"}, {"method": "RPBE", "program": "our DFT code", "caution": "Some of these results are doubtful; see the notes after them.", "values": {"volume": 21.25}, "minus_measured": {"volume": 7.21}, "volume_above_measured_percent": 51.4, "vCPU_hours": 1.1, "longest_run": "Our DFT code, RPBE relaxation (34 atoms, 24 k-points, 21 steps): 85 s on 16 vCPUs (AMD EPYC)", "notes_on_the_results": {"notes": ["Its relaxation moved far from the starting structure, so its bonding may differ from the real crystal's."]}}], "GGAs with dispersion forces": [{"method": "BEEF-vdW", "program": "VASP 6.6.1", "values": {"volume": 15.22, "a": 7.018, "b": 7.344, "c": 10.183, "α": 97.5, "β": 92.93, "γ": 94.97}, "minus_measured": {"volume": 1.18, "a": 0.186, "b": 0.163, "c": 0.326, "α": 1.47, "β": -0.73, "γ": -0.48}, "volume_above_measured_percent": 8.4}, {"method": "optB86b-vdW", "program": "VASP 6.6.1", "values": {"volume": 14.03, "a": 6.837, "b": 7.182, "c": 9.846, "α": 96.71, "β": 93.02, "γ": 95.36}, "minus_measured": {"volume": -0.01, "a": 0.005, "b": 0.001, "c": -0.011, "α": 0.68, "β": -0.64, "γ": -0.09}, "volume_above_measured_percent": -0.1}, {"method": "optB88-vdW", "program": "VASP 6.6.1", "values": {"volume": 14.21, "a": 6.862, "b": 7.21, "c": 9.895, "α": 96.75, "β": 92.94, "γ": 95.25}, "minus_measured": {"volume": 0.17, "a": 0.03, "b": 0.029, "c": 0.038, "α": 0.72, "β": -0.72, "γ": -0.2}, "volume_above_measured_percent": 1.2}, {"method": "PBE+D3", "program": "our DFT code", "values": {"volume": 14.21, "a": 6.861, "b": 7.217, "c": 9.898, "α": 97.03, "β": 92.84, "γ": 95.38}, "minus_measured": {"volume": 0.17, "a": 0.029, "b": 0.036, "c": 0.041, "α": 1.0, "β": -0.82, "γ": -0.07}, "volume_above_measured_percent": 1.2, "vCPU_hours": 0.78, "longest_run": "Our DFT code, PBE+D3 single point with band energies (34 atoms, 24 k-points, bands at 92 k-points): 54 s on 16 vCPUs (Intel Xeon)"}, {"method": "rev-vdW-DF2", "program": "VASP 6.6.1", "values": {"volume": 14.11, "a": 6.851, "b": 7.193, "c": 9.867, "α": 96.75, "β": 93.02, "γ": 95.37}, "minus_measured": {"volume": 0.07, "a": 0.019, "b": 0.012, "c": 0.01, "α": 0.72, "β": -0.64, "γ": -0.08}, "volume_above_measured_percent": 0.5}, {"method": "revPBE+D3", "program": "our DFT code", "caution": "Some of these results are doubtful; see the notes after them.", "values": {"volume": 14.61, "a": 6.92, "b": 7.274, "c": 9.983, "α": 96.55, "β": 92.39, "γ": 95.11}, "minus_measured": {"volume": 0.57, "a": 0.088, "b": 0.093, "c": 0.126, "α": 0.52, "β": -1.27, "γ": -0.34}, "volume_above_measured_percent": 4.0, "vCPU_hours": 0.57, "longest_run": "Our DFT code, revPBE+D3 single point with band energies (34 atoms, 24 k-points, bands at 108 k-points): 32 s on 16 vCPUs (AMD EPYC)", "notes_on_the_results": {"notes": ["D3's coefficients change steeply with this crystal's size, which may have given it a false cell, energy, modulus or magnetic order."]}}, {"method": "rVV10", "program": "VASP 6.6.1", "values": {"volume": 14.41, "a": 6.889, "b": 7.247, "c": 9.939, "α": 96.79, "β": 92.73, "γ": 95.17}, "minus_measured": {"volume": 0.37, "a": 0.057, "b": 0.066, "c": 0.082, "α": 0.76, "β": -0.93, "γ": -0.28}, "volume_above_measured_percent": 2.6}, {"method": "vdW-DF-cx", "program": "VASP 6.6.1", "values": {"volume": 13.87, "a": 6.814, "b": 7.157, "c": 9.801, "α": 96.66, "β": 93.11, "γ": 95.43}, "minus_measured": {"volume": -0.17, "a": -0.018, "b": -0.024, "c": -0.056, "α": 0.63, "β": -0.55, "γ": -0.02}, "volume_above_measured_percent": -1.2}, {"method": "vdW-DF2", "program": "VASP 6.6.1", "values": {"volume": 15.37, "a": 7.041, "b": 7.383, "c": 10.185, "α": 97.04, "β": 92.64, "γ": 94.88}, "minus_measured": {"volume": 1.33, "a": 0.209, "b": 0.202, "c": 0.328, "α": 1.01, "β": -1.02, "γ": -0.57}, "volume_above_measured_percent": 9.5}, {"method": "vdW-DF3-opt2", "program": "VASP 6.6.1", "values": {"volume": 13.99, "a": 6.832, "b": 7.175, "c": 9.838, "α": 96.72, "β": 92.99, "γ": 95.44}, "minus_measured": {"volume": -0.05, "a": 0.0, "b": -0.006, "c": -0.019, "α": 0.69, "β": -0.67, "γ": -0.01}, "volume_above_measured_percent": -0.3}], "meta-GGAs": [{"method": "LAK", "program": "VASP 6.6.1", "values": {"volume": 14.6, "a": 6.925, "b": 7.263, "c": 10.006, "α": 96.71, "β": 93.34, "γ": 95.32}, "minus_measured": {"volume": 0.56, "a": 0.093, "b": 0.082, "c": 0.149, "α": 0.68, "β": -0.32, "γ": -0.13}, "volume_above_measured_percent": 4.0}, {"method": "MS2", "program": "VASP 6.6.1", "values": {"volume": 14.01, "a": 6.838, "b": 7.176, "c": 9.844, "α": 96.69, "β": 93.39, "γ": 95.56}, "minus_measured": {"volume": -0.03, "a": 0.006, "b": -0.005, "c": -0.013, "α": 0.66, "β": -0.27, "γ": 0.11}, "volume_above_measured_percent": -0.2}, {"method": "revTPSS", "program": "VASP 6.6.1", "values": {"volume": 14.13, "a": 6.866, "b": 7.195, "c": 9.868, "α": 96.6, "β": 93.61, "γ": 95.68}, "minus_measured": {"volume": 0.09, "a": 0.034, "b": 0.014, "c": 0.011, "α": 0.57, "β": -0.05, "γ": 0.23}, "volume_above_measured_percent": 0.6}, {"method": "r²SCAN", "program": "our DFT code", "values": {"volume": 14.12, "a": 6.864, "b": 7.191, "c": 9.865, "α": 96.62, "β": 93.55, "γ": 95.54}, "minus_measured": {"volume": 0.08, "a": 0.032, "b": 0.01, "c": 0.008, "α": 0.59, "β": -0.11, "γ": 0.09}, "volume_above_measured_percent": 0.6, "vCPU_hours": 0.84, "longest_run": "Our DFT code, r²SCAN single point (34 atoms, 96 k-points): 67 s on 16 vCPUs (Intel Xeon)"}, {"method": "r²SCAN", "program": "VASP 6.6.1", "values": {"volume": 14.12, "a": 6.86, "b": 7.191, "c": 9.868, "α": 96.61, "β": 93.51, "γ": 95.53}, "minus_measured": {"volume": 0.08, "a": 0.028, "b": 0.01, "c": 0.011, "α": 0.58, "β": -0.15, "γ": 0.08}, "volume_above_measured_percent": 0.6}, {"method": "r²SCAN+D3", "program": "our DFT code", "values": {"volume": 13.86, "a": 6.812, "b": 7.155, "c": 9.802, "α": 96.59, "β": 93.36, "γ": 95.52}, "minus_measured": {"volume": -0.18, "a": -0.02, "b": -0.026, "c": -0.055, "α": 0.56, "β": -0.3, "γ": 0.07}, "volume_above_measured_percent": -1.3, "vCPU_hours": 1.0, "longest_run": "Our DFT code, r²SCAN+D3 single point with band energies (34 atoms, 24 k-points, bands at 92 k-points): 65 s on 16 vCPUs (Intel Xeon)"}, {"method": "r²SCAN+D4", "program": "our DFT code", "values": {"volume": 13.99, "a": 6.844, "b": 7.173, "c": 9.822, "α": 96.62, "β": 93.45, "γ": 95.54}, "minus_measured": {"volume": -0.05, "a": 0.012, "b": -0.008, "c": -0.035, "α": 0.59, "β": -0.21, "γ": 0.09}, "volume_above_measured_percent": -0.4, "vCPU_hours": 0.85, "longest_run": "Our DFT code, r²SCAN+D4 relaxation (34 atoms, 24 k-points, 10 steps): 68 s on 16 vCPUs (Intel Xeon)"}, {"method": "r²SCAN+rVV10", "program": "our DFT code", "values": {"volume": 13.77, "a": 6.799, "b": 7.141, "c": 9.776, "α": 96.47, "β": 93.35, "γ": 95.53}, "minus_measured": {"volume": -0.27, "a": -0.033, "b": -0.04, "c": -0.081, "α": 0.44, "β": -0.31, "γ": 0.08}, "volume_above_measured_percent": -1.9, "vCPU_hours": 1.0, "longest_run": "Our DFT code, r²SCAN+rVV10 single point (34 atoms, 96 k-points): 61 s on 16 vCPUs (Intel Xeon)"}, {"method": "SCAN", "program": "VASP 6.6.1", "values": {"volume": 14.0, "a": 6.838, "b": 7.173, "c": 9.84, "α": 96.64, "β": 93.44, "γ": 95.56}, "minus_measured": {"volume": -0.04, "a": 0.006, "b": -0.008, "c": -0.017, "α": 0.61, "β": -0.22, "γ": 0.11}, "volume_above_measured_percent": -0.3}], "functionals with a Hubbard U": [{"method": "PBE+U", "program": "our DFT code", "values": {"volume": 14.89, "a": 6.966, "b": 7.302, "c": 10.103, "α": 97.42, "β": 93.14, "γ": 95.39}, "minus_measured": {"volume": 0.85, "a": 0.134, "b": 0.121, "c": 0.246, "α": 1.39, "β": -0.52, "γ": -0.06}, "volume_above_measured_percent": 6.0, "vCPU_hours": 1.5, "longest_run": "Our DFT code, PBE+U single point with band energies (34 atoms, 80 k-points, bands at 90 k-points): 1.7 min on 16 vCPUs (Intel Xeon)"}], "hybrid functionals": [{"method": "B3LYP", "program": "our DFT code", "values": {"volume": 15.17, "a": 7.039, "b": 7.328, "c": 10.175, "α": 97.83, "β": 93.51, "γ": 95.7}, "minus_measured": {"volume": 1.13, "a": 0.207, "b": 0.147, "c": 0.318, "α": 1.8, "β": -0.15, "γ": 0.25}, "volume_above_measured_percent": 8.1, "vCPU_hours": 2.8, "longest_run": "Our DFT code, B3LYP relaxation (34 atoms, 12 k-points, 12 steps): 3.2 min on 16 vCPUs (AMD EPYC)"}, {"method": "HSE06", "program": "our DFT code", "values": {"volume": 14.44, "a": 6.925, "b": 7.232, "c": 9.965, "α": 97.34, "β": 93.65, "γ": 95.81}, "minus_measured": {"volume": 0.4, "a": 0.093, "b": 0.051, "c": 0.108, "α": 1.31, "β": -0.01, "γ": 0.36}, "volume_above_measured_percent": 2.8, "vCPU_hours": 2.4, "longest_run": "Our DFT code, HSE06 relaxation (34 atoms, 12 k-points, 10 steps): 2.0 min on 16 vCPUs (AMD EPYC)"}, {"method": "HSE06+D3", "program": "our DFT code", "values": {"volume": 13.7, "a": 6.783, "b": 7.136, "c": 9.766, "α": 96.98, "β": 93.09, "γ": 95.61}, "minus_measured": {"volume": -0.34, "a": -0.049, "b": -0.045, "c": -0.091, "α": 0.95, "β": -0.57, "γ": 0.16}, "volume_above_measured_percent": -2.4, "vCPU_hours": 2.1, "longest_run": "Our DFT code, HSE06+D3 relaxation (34 atoms, 12 k-points, 9 steps): 2.1 min on 16 vCPUs (AMD EPYC)"}, {"method": "HSEsol", "program": "our DFT code", "values": {"volume": 13.7, "a": 6.8, "b": 7.123, "c": 9.764, "α": 96.88, "β": 93.47, "γ": 95.82}, "minus_measured": {"volume": -0.34, "a": -0.032, "b": -0.058, "c": -0.093, "α": 0.85, "β": -0.19, "γ": 0.37}, "volume_above_measured_percent": -2.4, "vCPU_hours": 8.2, "longest_run": "Our DFT code, HSEsol relaxation (34 atoms, 12 k-points, 12 steps): 20 min on 16 vCPUs (AMD EPYC)"}, {"method": "PBE0", "program": "our DFT code", "values": {"volume": 14.4, "a": 6.919, "b": 7.227, "c": 9.95, "α": 97.27, "β": 93.65, "γ": 95.79}, "minus_measured": {"volume": 0.36, "a": 0.087, "b": 0.046, "c": 0.093, "α": 1.24, "β": -0.01, "γ": 0.34}, "volume_above_measured_percent": 2.5, "vCPU_hours": 2.3, "longest_run": "Our DFT code, PBE0 relaxation (34 atoms, 12 k-points, 10 steps): 3.8 min on 16 vCPUs (AMD EPYC)"}, {"method": "r²SCAN0", "program": "our DFT code", "values": {"volume": 13.96, "a": 6.849, "b": 7.161, "c": 9.829, "α": 96.76, "β": 93.74, "γ": 95.88}, "minus_measured": {"volume": -0.08, "a": 0.017, "b": -0.02, "c": -0.028, "α": 0.73, "β": 0.08, "γ": 0.43}, "volume_above_measured_percent": -0.5, "vCPU_hours": 2.2, "longest_run": "Our DFT code, r²SCAN0 relaxation (34 atoms, 12 k-points, 8 steps): 1.9 min on 16 vCPUs (AMD EPYC)"}, {"method": "r²SCANh", "program": "our DFT code", "values": {"volume": 14.06, "a": 6.859, "b": 7.178, "c": 9.85, "α": 96.7, "β": 93.66, "γ": 95.66}, "minus_measured": {"volume": 0.02, "a": 0.027, "b": -0.003, "c": -0.007, "α": 0.67, "β": 0.0, "γ": 0.21}, "volume_above_measured_percent": 0.1, "vCPU_hours": 2.4, "longest_run": "Our DFT code, r²SCANh relaxation (34 atoms, 12 k-points, 8 steps): 2.2 min on 16 vCPUs (AMD EPYC)"}]}, "without_a_value": [{"methods": ["r²SCAN in ABINIT"]}, {"methods": ["r²SCAN-L in VASP"], "why": "Our set-up doesn't run it."}, {"methods": ["OFR2 in VASP"], "why": "Our set-up doesn't run it."}]}